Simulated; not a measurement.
{"formula": "NbN", "space_group": "Fm-3m", "property": "stiffness", "units": {"bulk modulus": "GPa"}, "notes": ["Crystals usually soften as they warm, so a modulus that is measured at room temperature tends to lie below the true one at 0 K.", "The starting structure is a measured one from the Crystallography Open Database, with 2 atoms in the primitive cell.", "A method without structure_from relaxed the crystal itself. Its time sums all of its runs on this crystal, with any search of magnetic orders. A method with structure_from starts from that ground state, whose runs its time leaves out, and so does one with relaxed_again_from, which then relaxes the crystal by its own method. Runs on elements and free atoms, which many crystals share, are mostly left out too. Machines differ, so like runs' times can differ severalfold. K-points are counted before symmetry."], "notes_on_several_methods": [{"methods": ["B3LYP", "PBE0", "r²SCAN0", "r²SCANh"], "note": "With unscreened exchange a metal's shear constants may be further off."}], "caution": "Some of these results are doubtful; see the notes after them.", "measured": [{"quantity": "bulk modulus", "value": 319, "conditions": "on a polycrystal", "source": "Tan et al., Physica Status Solidi (b), 2017"}], "calculated": {"the local density approximation": [{"method": "LDA", "program": "our DFT code", "structure_from": "LDA", "calculation": "small strains", "values": {"bulk modulus": 353}, "minus_measured": {"bulk modulus": 34}, "vCPU_hours": 0.027, "longest_run": "Our DFT code, LDA relaxation in a fixed cell for the elastic constants (2 atoms, 26×26×26 k-mesh, 1 step): 3 s on 16 vCPUs (AMD EPYC)"}], "GGAs": [{"method": "AM05", "program": "VASP 6.6.1", "structure_from": "AM05", "calculation": "small strains", "values": {"bulk modulus": 338}, "minus_measured": {"bulk modulus": 19}}, {"method": "BLYP", "program": "our DFT code", "structure_from": "BLYP", "calculation": "small strains", "values": {"bulk modulus": 279}, "minus_measured": {"bulk modulus": -40}, "vCPU_hours": 0.027, "longest_run": "Our DFT code, BLYP relaxation in a fixed cell for the elastic constants (2 atoms, 26×26×26 k-mesh, 1 step): 4 s on 16 vCPUs (AMD EPYC)"}, {"method": "PBE", "program": "our DFT code", "structure_from": "PBE", "calculation": "small strains", "values": {"bulk modulus": 310}, "minus_measured": {"bulk modulus": -9}, "vCPU_hours": 0.022, "longest_run": "Our DFT code, PBE relaxation in a fixed cell for the elastic constants (2 atoms, 26×26×26 k-mesh, 1 step): 3 s on 16 vCPUs (AMD EPYC)"}, {"method": "PBEsol", "program": "our DFT code", "structure_from": "PBEsol", "calculation": "small strains", "values": {"bulk modulus": 336}, "minus_measured": {"bulk modulus": 17}, "vCPU_hours": 0.044, "longest_run": "Our DFT code, PBEsol relaxation in a fixed cell for the elastic constants (2 atoms, 26×26×26 k-mesh, 1 step): 7 s on 16 vCPUs (AMD EPYC)"}, {"method": "revPBE", "program": "our DFT code", "structure_from": "revPBE", "calculation": "small strains", "values": {"bulk modulus": 299}, "minus_measured": {"bulk modulus": -20}, "vCPU_hours": 0.049, "longest_run": "Our DFT code, revPBE relaxation in a fixed cell for the elastic constants (2 atoms, 26×26×26 k-mesh, 1 step): 6 s on 16 vCPUs (Intel Xeon)"}, {"method": "RPBE", "program": "our DFT code", "structure_from": "RPBE", "calculation": "small strains", "values": {"bulk modulus": 295}, "minus_measured": {"bulk modulus": -24}, "vCPU_hours": 0.022, "longest_run": "Our DFT code, RPBE relaxation in a fixed cell for the elastic constants (2 atoms, 26×26×26 k-mesh, 1 step): 3 s on 16 vCPUs (AMD EPYC)"}], "GGAs with dispersion forces": [{"method": "BEEF-vdW", "program": "VASP 6.6.1", "structure_from": "BEEF-vdW", "calculation": "small strains", "values": {"bulk modulus": 300}, "minus_measured": {"bulk modulus": -19}}, {"method": "optB86b-vdW", "program": "VASP 6.6.1", "structure_from": "optB86b-vdW", "calculation": "small strains", "values": {"bulk modulus": 322}, "minus_measured": {"bulk modulus": 3}}, {"method": "optB88-vdW", "program": "VASP 6.6.1", "structure_from": "optB88-vdW", "calculation": "small strains", "values": {"bulk modulus": 311}, "minus_measured": {"bulk modulus": -8}}, {"method": "PBE+D3", "program": "our DFT code", "structure_from": "PBE+D3", "calculation": "small strains", "values": {"bulk modulus": 328}, "minus_measured": {"bulk modulus": 9}, "vCPU_hours": 0.049, "longest_run": "Our DFT code, PBE+D3 relaxation in a fixed cell for the elastic constants (2 atoms, 26×26×26 k-mesh, 1 step): 6 s on 16 vCPUs (AMD EPYC)"}, {"method": "rev-vdW-DF2", "program": "VASP 6.6.1", "structure_from": "rev-vdW-DF2", "calculation": "small strains", "values": {"bulk modulus": 320}, "minus_measured": {"bulk modulus": 1}}, {"method": "revPBE+D3", "program": "our DFT code", "structure_from": "revPBE+D3", "calculation": "small strains", "values": {"bulk modulus": 335}, "minus_measured": {"bulk modulus": 16}, "vCPU_hours": 0.027, "longest_run": "Our DFT code, revPBE+D3 relaxation in a fixed cell for the elastic constants (2 atoms, 26×26×26 k-mesh, 1 step): 4 s on 16 vCPUs (Intel Xeon)"}, {"method": "rVV10", "program": "VASP 6.6.1", "structure_from": "rVV10", "calculation": "small strains", "values": {"bulk modulus": 292}, "minus_measured": {"bulk modulus": -27}}, {"method": "vdW-DF-cx", "program": "VASP 6.6.1", "structure_from": "vdW-DF-cx", "calculation": "small strains", "values": {"bulk modulus": 331}, "minus_measured": {"bulk modulus": 12}}, {"method": "vdW-DF2", "program": "VASP 6.6.1", "structure_from": "vdW-DF2", "calculation": "small strains", "values": {"bulk modulus": 260}, "minus_measured": {"bulk modulus": -59}}, {"method": "vdW-DF3-opt2", "program": "VASP 6.6.1", "structure_from": "vdW-DF3-opt2", "calculation": "small strains", "values": {"bulk modulus": 323}, "minus_measured": {"bulk modulus": 4}}], "meta-GGAs": [{"method": "LAK", "program": "VASP 6.6.1", "structure_from": "LAK", "calculation": "small strains", "values": {"bulk modulus": 302}, "minus_measured": {"bulk modulus": -17}}, {"method": "MS2", "program": "VASP 6.6.1", "structure_from": "MS2", "calculation": "small strains", "values": {"bulk modulus": 331}, "minus_measured": {"bulk modulus": 12}}, {"method": "OFR2", "program": "VASP 6.6.1", "structure_from": "OFR2", "calculation": "small strains", "values": {"bulk modulus": 328}, "minus_measured": {"bulk modulus": 9}}, {"method": "revTPSS", "program": "VASP 6.6.1", "structure_from": "revTPSS", "calculation": "small strains", "values": {"bulk modulus": 324}, "minus_measured": {"bulk modulus": 5}}, {"method": "r²SCAN", "program": "our DFT code", "structure_from": "r²SCAN", "calculation": "small strains", "values": {"bulk modulus": 326}, "minus_measured": {"bulk modulus": 7}, "vCPU_hours": 0.049, "longest_run": "Our DFT code, r²SCAN relaxation in a fixed cell for the elastic constants (2 atoms, 26×26×26 k-mesh, 1 step): 6 s on 16 vCPUs (AMD EPYC)"}, {"method": "r²SCAN", "program": "VASP 6.6.1", "structure_from": "r²SCAN", "calculation": "small strains", "values": {"bulk modulus": 325}, "minus_measured": {"bulk modulus": 6}}, {"method": "r²SCAN+D3", "program": "our DFT code", "structure_from": "r²SCAN+D3", "calculation": "small strains", "values": {"bulk modulus": 334}, "minus_measured": {"bulk modulus": 15}, "vCPU_hours": 0.076, "longest_run": "Our DFT code, r²SCAN+D3 relaxation in a fixed cell for the elastic constants (2 atoms, 26×26×26 k-mesh, 1 step): 9 s on 16 vCPUs (AMD EPYC)"}, {"method": "r²SCAN+D4", "program": "our DFT code", "structure_from": "r²SCAN+D4", "calculation": "small strains", "values": {"bulk modulus": 330}, "minus_measured": {"bulk modulus": 11}, "vCPU_hours": 0.082, "longest_run": "Our DFT code, r²SCAN+D4 relaxation in a fixed cell for the elastic constants (2 atoms, 26×26×26 k-mesh, 1 step): 9 s on 16 vCPUs (AMD EPYC)"}, {"method": "r²SCAN+rVV10", "program": "our DFT code", "structure_from": "r²SCAN+rVV10", "calculation": "small strains", "values": {"bulk modulus": 332}, "minus_measured": {"bulk modulus": 13}, "vCPU_hours": 0.076, "longest_run": "Our DFT code, r²SCAN+rVV10 relaxation in a fixed cell for the elastic constants (2 atoms, 26×26×26 k-mesh, 1 step): 12 s on 16 vCPUs (AMD EPYC)"}, {"method": "SCAN", "program": "VASP 6.6.1", "structure_from": "SCAN", "calculation": "small strains", "values": {"bulk modulus": 327}, "minus_measured": {"bulk modulus": 8}}], "hybrid functionals": [{"method": "B3LYP", "program": "our DFT code", "structure_from": "B3LYP", "calculation": "small strains in a hybrid", "notes": ["Our DFT code strained the relaxed crystal in B3LYP. Its stresses are corrected for a coarse k-mesh by runs of r²SCAN."], "caution": "Some of these results are doubtful; see the notes after them.", "values": {"bulk modulus": 314}, "minus_measured": {"bulk modulus": -5}, "vCPU_hours": 0.96, "longest_run": "Our DFT code, B3LYP relaxation in a fixed cell for the elastic constants (2 atoms, 2,000 k-points, 1 step): 52 s on 16 vCPUs (Intel Xeon)", "notes_on_the_results": {"notes": ["With 2,744 k-points on the coarse mesh in place of 2,000, the bulk and shear moduli are 314 and 124 GPa, and single strains' stiffnesses move by up to 10%."]}}, {"method": "HSE06", "program": "our DFT code", "structure_from": "HSE06", "calculation": "small strains in HSE06", "notes": ["Our DFT code strained the relaxed crystal in HSE06. Its stresses are corrected for a coarse k-mesh by runs of r²SCAN."], "caution": "Some of these results are doubtful; see the notes after them.", "values": {"bulk modulus": 347}, "minus_measured": {"bulk modulus": 28}, "vCPU_hours": 1.2, "longest_run": "Our DFT code, HSE06 single point for the elastic constants (2 atoms, 15×15×15 k-mesh): 1.7 min on 16 vCPUs (AMD EPYC)", "notes_on_the_results": {"notes": ["With 3,375 k-points on the coarse mesh in place of 2,197, the bulk and shear moduli are 347 and 153 GPa, and single strains' stiffnesses move by up to 1%."]}}, {"method": "HSE06+D3", "program": "our DFT code", "structure_from": "HSE06+D3", "calculation": "small strains in HSE06", "notes": ["Our DFT code strained the relaxed crystal in HSE06+D3. Its stresses are corrected for a coarse k-mesh by runs of r²SCAN+rVV10."], "caution": "Some of these results are doubtful; see the notes after them.", "values": {"bulk modulus": 372}, "minus_measured": {"bulk modulus": 53}, "vCPU_hours": 1.4, "longest_run": "Our DFT code, HSE06+D3 single point for the elastic constants (2 atoms, 15×15×15 k-mesh): 2.3 min on 16 vCPUs (Intel Xeon)", "notes_on_the_results": {"notes": ["With 3,375 k-points on the coarse mesh in place of 2,197, the bulk and shear moduli are 372 and 170 GPa, and single strains' stiffnesses move by up to 1%."]}}, {"method": "HSEsol", "program": "our DFT code", "structure_from": "HSEsol", "calculation": "small strains in a hybrid", "notes": ["Our DFT code strained the relaxed crystal in HSEsol. Its stresses are corrected for a coarse k-mesh by runs of r²SCAN."], "caution": "Some of these results are doubtful; see the notes after them.", "values": {"bulk modulus": 364}, "minus_measured": {"bulk modulus": 45}, "vCPU_hours": 1.4, "longest_run": "Our DFT code, HSEsol single point for the elastic constants (2 atoms, 15×15×15 k-mesh): 96 s on 16 vCPUs (Intel Xeon)", "notes_on_the_results": {"notes": ["With 3,375 k-points on the coarse mesh in place of 2,197, the bulk and shear moduli are 364 and 161 GPa, and single strains' stiffnesses move by up to 1%."]}}, {"method": "PBE0", "program": "our DFT code", "structure_from": "PBE0", "calculation": "small strains in a hybrid", "notes": ["Our DFT code strained the relaxed crystal in PBE0. Its stresses are corrected for a coarse k-mesh by runs of r²SCAN."], "caution": "Some of these results are doubtful; see the notes after them.", "values": {"bulk modulus": 348}, "minus_measured": {"bulk modulus": 29}, "vCPU_hours": 1.4, "longest_run": "Our DFT code, PBE0 single point for the elastic constants (2 atoms, 15×15×15 k-mesh): 2.0 min on 16 vCPUs (Intel Xeon)", "notes_on_the_results": {"notes": ["With 3,375 k-points on the coarse mesh in place of 2,197, the bulk and shear moduli are 348 and 158 GPa, and single strains' stiffnesses move by up to 2%."]}}, {"method": "r²SCAN0", "program": "our DFT code", "structure_from": "r²SCAN0", "calculation": "small strains in a hybrid", "notes": ["Our DFT code strained the relaxed crystal in r²SCAN0. Its stresses are corrected for a coarse k-mesh by runs of r²SCAN."], "caution": "Some of these results are doubtful; see the notes after them.", "values": {"bulk modulus": 354}, "minus_measured": {"bulk modulus": 35}, "vCPU_hours": 2.2, "longest_run": "Our DFT code, r²SCAN0 relaxation in a fixed cell for the elastic constants (2 atoms, 13×13×13 k-mesh, 1 step): 2.6 min on 16 vCPUs (Intel Xeon)", "notes_on_the_results": {"notes": ["With 3,375 k-points on the coarse mesh in place of 2,197, the bulk and shear moduli are 355 and 156 GPa, and single strains' stiffnesses move by up to 2%."]}}, {"method": "r²SCANh", "program": "our DFT code", "structure_from": "r²SCANh", "calculation": "small strains in a hybrid", "notes": ["Our DFT code strained the relaxed crystal in r²SCANh. Its stresses are corrected for a coarse k-mesh by runs of r²SCAN."], "caution": "Some of these results are doubtful; see the notes after them.", "values": {"bulk modulus": 337}, "minus_measured": {"bulk modulus": 18}, "vCPU_hours": 2.0, "longest_run": "Our DFT code, r²SCANh relaxation in a fixed cell for the elastic constants (2 atoms, 2,000 k-points, 1 step): 2.9 min on 16 vCPUs (Intel Xeon)", "notes_on_the_results": {"notes": ["With 2,744 k-points on the coarse mesh in place of 2,000, the bulk and shear moduli are 337 and 134 GPa, and single strains' stiffnesses move by up to 6%."]}}]}, "notes_on_the_results": {"notes_on_several_methods": [{"methods": ["B3LYP", "HSE06", "HSE06+D3", "HSEsol", "PBE0", "r²SCAN0", "r²SCANh"], "note": "r²SCAN has next to no gap there, so that correction is rough."}]}}